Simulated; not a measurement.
{"formula": "RbF", "space_group": "Fm-3m", "property": "thermal expansion", "units": {}, "notes": ["The starting structure is a measured one from the Crystallography Open Database, with 2 atoms in the primitive cell.", "A method without structure_from relaxed the crystal itself. Its time sums all of its runs on this crystal, with any search of magnetic orders. A method with structure_from starts from that ground state, whose runs its time leaves out, and so does one with relaxed_again_from, which then relaxes the crystal by its own method. Runs on elements and free atoms, which many crystals share, are mostly left out too. Machines differ, so like runs' times can differ severalfold. K-points are counted before symmetry."], "measured": [{"quantity": "Grüneisen parameter", "value": 1.41, "conditions": "at 298 K", "source": "quoted by Belomestnykh et al., 2004"}], "calculated": {"learned potentials": [{"method": "PET-MAD, quasi-harmonic to first order, on a structure that the potential relaxed and DFT didn't, at 300 K", "program": "the learned potential PET-MAD", "relaxed_again_from": "r²SCAN", "calculation": "quasi-harmonic phonons in a learned potential", "values": {"Grüneisen parameter": 2.22}, "minus_measured": {"Grüneisen parameter": 0.81}, "vCPU_hours": 0.059, "longest_run": "The learned potential PET-MAD, relaxation, and quasi-harmonic phonons in supercells (2-atom unit cell): 40 s on 4 vCPUs (AMD EPYC)"}, {"method": "PET-OMAD, quasi-harmonic to first order, on a structure that the potential relaxed and DFT didn't, at 300 K", "program": "the learned potential PET-OMAD", "relaxed_again_from": "r²SCAN", "calculation": "quasi-harmonic phonons in a learned potential", "values": {"Grüneisen parameter": 1.71}, "minus_measured": {"Grüneisen parameter": 0.3}, "vCPU_hours": 0.046, "longest_run": "The learned potential PET-OMAD, relaxation, and quasi-harmonic phonons in supercells (2-atom unit cell): 31 s on 4 vCPUs (AMD EPYC)"}, {"method": "PET-OMat, quasi-harmonic to first order, on a structure that the potential relaxed and DFT didn't, at 300 K", "program": "the learned potential PET-OMat", "relaxed_again_from": "r²SCAN", "calculation": "quasi-harmonic phonons in a learned potential", "values": {"Grüneisen parameter": 1.74}, "minus_measured": {"Grüneisen parameter": 0.33}, "vCPU_hours": 0.033, "longest_run": "The learned potential PET-OMat, relaxation, and quasi-harmonic phonons in supercells (2-atom unit cell): 20 s on 4 vCPUs (AMD EPYC)"}], "GGAs": [{"method": "PBEsol, quasi-harmonic to first order, at 300 K, on the crystal relaxed again in that", "program": "The DFT code; the learned potential PET-OMAD; the learned potential PET-MAD; the learned potential PET-OMat", "relaxed_again_from": "r²SCAN", "calculation": "quasi-harmonic phonons", "notes": ["Learned potentials only chose its wavevectors and screened its stability."], "values": {"Grüneisen parameter": 1.68}, "minus_measured": {"Grüneisen parameter": 0.27}, "vCPU_hours": 0.14, "longest_run": "PBEsol single point (8 atoms, 60 k-points): 6 s on 4 vCPUs (Intel Xeon)"}], "meta-GGAs": [{"method": "r²SCAN, quasi-harmonic to first order, at 300 K", "program": "The DFT code; the learned potential PET-OMAD; the learned potential PET-MAD; the learned potential PET-OMat", "structure_from": "r²SCAN", "calculation": "quasi-harmonic phonons", "notes": ["Learned potentials only chose its wavevectors and screened its stability."], "values": {"Grüneisen parameter": 1.54}, "minus_measured": {"Grüneisen parameter": 0.13}, "vCPU_hours": 0.25, "longest_run": "r²SCAN single point (8 atoms, 4×4×4 k-mesh): 14 s on 4 vCPUs (Intel Xeon)"}]}}